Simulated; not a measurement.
{"formula": "Bi2Te3", "space_group": "R-3m", "property": "optical phonons", "units": {"highest phonon at Γ without LO–TO splitting": "cm⁻¹"}, "notes": ["A measured frequency includes anharmonicity, which a harmonic one leaves out, and a mode that the measurement doesn't see can lie higher.", "The starting structure is a measured one from the Crystallography Open Database, with 5 atoms in the primitive cell.", "A method without structure_from relaxed the crystal itself. Its time sums all of its runs on this crystal, with any search of magnetic orders. A method with structure_from starts from that ground state, whose runs its time leaves out, and so does one with relaxed_again_from, which then relaxes the crystal by its own method. Runs on elements and free atoms, which many crystals share, are mostly left out too. Machines differ, so like runs' times can differ severalfold. K-points are counted before symmetry."], "notes_on_several_methods": [{"methods": ["B3LYP", "HSE06", "HSE06+D3", "HSEsol", "PBE0", "r²SCAN0", "r²SCANh"], "note": "The force constants come from a coarser k-mesh than usual, and are corrected by the change that r²SCAN shows between the two."}], "caution": "Some of these results are doubtful; see the notes after them.", "measured": [{"quantity": "highest zone-centre phonon that isn't an LO mode", "value": 134, "conditions": "by Raman scattering, on a single crystal", "source": "Richter et al., Physica Status Solidi B, 1977"}], "calculated": {"learned potentials": [{"method": "PET-MAD, harmonic, on a structure that the potential relaxed and DFT didn't", "program": "the learned potential PET-MAD", "relaxed_again_from": "r²SCAN+rVV10", "calculation": "harmonic phonons in a learned potential", "notes": ["PET-MAD learned no dispersion forces, so the low modes that move whole layers, chains or molecules are unsure."], "values": {"highest phonon at Γ without LO–TO splitting": 142}, "minus_measured": {"highest phonon at Γ without LO–TO splitting": 8}, "vCPU_hours": 0.03, "longest_run": "phonopy, phonon spectrum and thermal properties from given force constants (5 atoms): 1 s on 4 vCPUs (AMD EPYC)"}, {"method": "PET-OMAD, harmonic, on a structure that the potential relaxed and DFT didn't", "program": "the learned potential PET-OMAD", "relaxed_again_from": "r²SCAN+rVV10", "calculation": "harmonic phonons in a learned potential", "notes": ["PET-OMAD learned no dispersion forces, so the low modes that move whole layers, chains or molecules are unsure."], "values": {"highest phonon at Γ without LO–TO splitting": 131}, "minus_measured": {"highest phonon at Γ without LO–TO splitting": -3}, "vCPU_hours": 0.026, "longest_run": "phonopy, phonon dispersion from given force constants (5 atoms): 2 s on 4 vCPUs (AMD EPYC)"}, {"method": "PET-OMat, harmonic, on a structure that the potential relaxed and DFT didn't", "program": "the learned potential PET-OMat", "relaxed_again_from": "r²SCAN+rVV10", "calculation": "harmonic phonons in a learned potential", "notes": ["PET-OMat learned no dispersion forces, so the low modes that move whole layers, chains or molecules are unsure."], "values": {"highest phonon at Γ without LO–TO splitting": 131}, "minus_measured": {"highest phonon at Γ without LO–TO splitting": -3}, "vCPU_hours": 0.026, "longest_run": "phonopy, phonon spectrum and thermal properties from given force constants (5 atoms): 1 s on 4 vCPUs (AMD EPYC)"}], "the local density approximation": [{"method": "LDA", "program": "our DFT code", "structure_from": "LDA", "calculation": "lattice dynamics at Γ", "values": {"highest phonon at Γ without LO–TO splitting": 140}, "minus_measured": {"highest phonon at Γ without LO–TO splitting": 6}, "vCPU_hours": 1.4, "longest_run": "Our DFT code, LDA DFPT Γ-point phonons with their ground state (5 atoms, 968 k-points): 2.8 min on 16 vCPUs (Intel Xeon)"}], "GGAs": [{"method": "AM05", "program": "VASP 6.6.1", "structure_from": "AM05", "calculation": "lattice dynamics at Γ", "caution": "Some of these results are doubtful; see the notes after them.", "values": {"highest phonon at Γ without LO–TO splitting": 145}, "minus_measured": {"highest phonon at Γ without LO–TO splitting": 11}}, {"method": "BLYP", "program": "our DFT code", "structure_from": "BLYP", "calculation": "lattice dynamics at Γ", "caution": "Some of these results are doubtful; see the notes after them.", "values": {"highest phonon at Γ without LO–TO splitting": 130}, "minus_measured": {"highest phonon at Γ without LO–TO splitting": -4}, "vCPU_hours": 2.8, "longest_run": "Our DFT code, BLYP DFPT Γ-point phonons with their ground state (5 atoms, 361 k-points): 9.3 min on 16 vCPUs (Intel Xeon)"}, {"method": "PBE", "program": "our DFT code", "structure_from": "PBE", "calculation": "lattice dynamics at Γ", "values": {"highest phonon at Γ without LO–TO splitting": 137}, "minus_measured": {"highest phonon at Γ without LO–TO splitting": 3}, "vCPU_hours": 3.4, "longest_run": "Our DFT code, PBE DFPT Γ-point phonons with their ground state (5 atoms, 968 k-points): 12 min on 16 vCPUs (Intel Xeon)"}, {"method": "PBEsol", "program": "our DFT code", "structure_from": "PBEsol", "calculation": "lattice dynamics at Γ", "values": {"highest phonon at Γ without LO–TO splitting": 139}, "minus_measured": {"highest phonon at Γ without LO–TO splitting": 5}, "vCPU_hours": 1.2, "longest_run": "Our DFT code, PBEsol DFPT Γ-point phonons with their ground state (5 atoms, 968 k-points): 3.5 min on 16 vCPUs (Intel Xeon)"}, {"method": "PBEsol, harmonic, on the crystal relaxed again in that", "program": "our DFT code", "relaxed_again_from": "r²SCAN+rVV10", "calculation": "harmonic phonons", "caution": "Some of these results are doubtful; see the notes after them.", "values": {"highest phonon at Γ without LO–TO splitting": 139}, "minus_measured": {"highest phonon at Γ without LO–TO splitting": 5}, "vCPU_hours": 6.9, "longest_run": "Our DFT code, PBEsol single point (10 atoms, 392 k-points): 2.6 min on 16 vCPUs (Intel Xeon)", "notes_on_the_results": {"notes": ["The crystal was first relaxed again in that method, from 35.06 to 33.65 Å³ per atom. That method has no dispersion forces, so the low modes that move whole layers, chains or molecules are unsure.", "The band gap in PBEsol is too small for Born charges, so the LO–TO splitting is left out near Γ, and the top of each band of modes may be too low."]}}, {"method": "revPBE", "program": "our DFT code", "structure_from": "revPBE", "calculation": "lattice dynamics at Γ", "caution": "Some of these results are doubtful; see the notes after them.", "values": {"highest phonon at Γ without LO–TO splitting": 138}, "minus_measured": {"highest phonon at Γ without LO–TO splitting": 4}, "vCPU_hours": 1.4, "longest_run": "Our DFT code, revPBE DFPT Γ-point phonons with their ground state (5 atoms, 432 k-points): 5.1 min on 16 vCPUs (Intel Xeon)"}, {"method": "RPBE", "program": "our DFT code", "structure_from": "RPBE", "calculation": "lattice dynamics at Γ", "caution": "Some of these results are doubtful; see the notes after them.", "values": {"highest phonon at Γ without LO–TO splitting": 137}, "minus_measured": {"highest phonon at Γ without LO–TO splitting": 3}, "vCPU_hours": 0.6, "longest_run": "Our DFT code, RPBE DFPT Γ-point phonons with their ground state (5 atoms, 432 k-points): 1.9 min on 16 vCPUs (Intel Xeon)"}], "GGAs with dispersion forces": [{"method": "BEEF-vdW", "program": "VASP 6.6.1", "structure_from": "BEEF-vdW", "calculation": "lattice dynamics at Γ", "values": {"highest phonon at Γ without LO–TO splitting": 135}, "minus_measured": {"highest phonon at Γ without LO–TO splitting": 1}}, {"method": "optB86b-vdW", "program": "VASP 6.6.1", "structure_from": "optB86b-vdW", "calculation": "lattice dynamics at Γ", "values": {"highest phonon at Γ without LO–TO splitting": 138}, "minus_measured": {"highest phonon at Γ without LO–TO splitting": 4}}, {"method": "optB88-vdW", "program": "VASP 6.6.1", "structure_from": "optB88-vdW", "calculation": "lattice dynamics at Γ", "values": {"highest phonon at Γ without LO–TO splitting": 136}, "minus_measured": {"highest phonon at Γ without LO–TO splitting": 2}}, {"method": "PBE+D3", "program": "our DFT code", "structure_from": "PBE+D3", "calculation": "lattice dynamics at Γ", "values": {"highest phonon at Γ without LO–TO splitting": 141}, "minus_measured": {"highest phonon at Γ without LO–TO splitting": 7}, "vCPU_hours": 2.7, "longest_run": "Our DFT code, PBE+D3 DFPT Γ-point phonons with their ground state (5 atoms, 968 k-points): 8.9 min on 16 vCPUs (Intel Xeon)"}, {"method": "rev-vdW-DF2", "program": "VASP 6.6.1", "structure_from": "rev-vdW-DF2", "calculation": "lattice dynamics at Γ", "values": {"highest phonon at Γ without LO–TO splitting": 137}, "minus_measured": {"highest phonon at Γ without LO–TO splitting": 3}}, {"method": "revPBE+D3", "program": "our DFT code", "structure_from": "revPBE+D3", "calculation": "lattice dynamics at Γ", "values": {"highest phonon at Γ without LO–TO splitting": 145}, "minus_measured": {"highest phonon at Γ without LO–TO splitting": 11}, "vCPU_hours": 2.6, "longest_run": "Our DFT code, revPBE+D3 DFPT Γ-point phonons with their ground state (5 atoms, 968 k-points): 8.4 min on 16 vCPUs (Intel Xeon)"}, {"method": "rVV10", "program": "VASP 6.6.1", "structure_from": "rVV10", "calculation": "lattice dynamics at Γ", "values": {"highest phonon at Γ without LO–TO splitting": 133}, "minus_measured": {"highest phonon at Γ without LO–TO splitting": -1}}, {"method": "vdW-DF-cx", "program": "VASP 6.6.1", "structure_from": "vdW-DF-cx", "calculation": "lattice dynamics at Γ", "values": {"highest phonon at Γ without LO–TO splitting": 140}, "minus_measured": {"highest phonon at Γ without LO–TO splitting": 6}}, {"method": "vdW-DF2", "program": "VASP 6.6.1", "structure_from": "vdW-DF2", "calculation": "lattice dynamics at Γ", "values": {"highest phonon at Γ without LO–TO splitting": 125}, "minus_measured": {"highest phonon at Γ without LO–TO splitting": -9}}, {"method": "vdW-DF3-opt2", "program": "VASP 6.6.1", "structure_from": "vdW-DF3-opt2", "calculation": "lattice dynamics at Γ", "values": {"highest phonon at Γ without LO–TO splitting": 138}, "minus_measured": {"highest phonon at Γ without LO–TO splitting": 4}}], "meta-GGAs": [{"method": "LAK", "program": "VASP 6.6.1", "structure_from": "LAK", "calculation": "lattice dynamics at Γ", "caution": "Some of these results are doubtful; see the notes after them.", "values": {"highest phonon at Γ without LO–TO splitting": 136}, "minus_measured": {"highest phonon at Γ without LO–TO splitting": 2}, "notes_on_the_results": {"notes": ["The lowest frequency is too near zero to tell whether the crystal would distort, since for such a vibration a real one under 20 cm⁻¹ can't be told from an imaginary one."]}}, {"method": "MS2", "program": "VASP 6.6.1", "structure_from": "MS2", "calculation": "lattice dynamics at Γ", "values": {"highest phonon at Γ without LO–TO splitting": 142}, "minus_measured": {"highest phonon at Γ without LO–TO splitting": 8}}, {"method": "OFR2", "program": "VASP 6.6.1", "structure_from": "OFR2", "calculation": "lattice dynamics at Γ", "values": {"highest phonon at Γ without LO–TO splitting": 144}, "minus_measured": {"highest phonon at Γ without LO–TO splitting": 10}}, {"method": "revTPSS", "program": "VASP 6.6.1", "structure_from": "revTPSS", "calculation": "lattice dynamics at Γ", "values": {"highest phonon at Γ without LO–TO splitting": 141}, "minus_measured": {"highest phonon at Γ without LO–TO splitting": 7}}, {"method": "r²SCAN", "program": "our DFT code", "structure_from": "r²SCAN", "calculation": "lattice dynamics at Γ", "values": {"highest phonon at Γ without LO–TO splitting": 144}, "minus_measured": {"highest phonon at Γ without LO–TO splitting": 10}, "vCPU_hours": 7.6, "longest_run": "Our DFT code, r²SCAN DFPT Γ-point phonons with their ground state (5 atoms, 578 k-points): 27 min on 16 vCPUs (Intel Xeon)"}, {"method": "r²SCAN+D3", "program": "our DFT code", "structure_from": "r²SCAN+D3", "calculation": "lattice dynamics at Γ", "values": {"highest phonon at Γ without LO–TO splitting": 146}, "minus_measured": {"highest phonon at Γ without LO–TO splitting": 12}, "vCPU_hours": 11, "longest_run": "Our DFT code, r²SCAN+D3 DFPT Γ-point phonons with their ground state (5 atoms, 968 k-points): 34 min on 16 vCPUs (Intel Xeon)"}, {"method": "r²SCAN+D4", "program": "our DFT code", "structure_from": "r²SCAN+D4", "calculation": "lattice dynamics at Γ", "values": {"highest phonon at Γ without LO–TO splitting": 145}, "minus_measured": {"highest phonon at Γ without LO–TO splitting": 11}, "vCPU_hours": 0.52, "longest_run": "Our DFT code, r²SCAN+D4 finite-difference Γ-point phonons with their ground state (5 atoms, 968 k-points): 64 s on 16 vCPUs (Intel Xeon)"}, {"method": "r²SCAN+rVV10", "program": "our DFT code", "structure_from": "r²SCAN+rVV10", "calculation": "lattice dynamics at Γ", "values": {"highest phonon at Γ without LO–TO splitting": 146}, "minus_measured": {"highest phonon at Γ without LO–TO splitting": 12}, "vCPU_hours": 1.2, "longest_run": "Our DFT code, r²SCAN+rVV10 finite-difference Γ-point phonons with their ground state (5 atoms, 968 k-points): 3.0 min on 16 vCPUs (Intel Xeon)"}, {"method": "r²SCAN+rVV10, harmonic", "program": "our DFT code", "structure_from": "r²SCAN+rVV10", "calculation": "harmonic phonons", "values": {"highest phonon at Γ without LO–TO splitting": 146}, "minus_measured": {"highest phonon at Γ without LO–TO splitting": 12}, "vCPU_hours": 27, "longest_run": "Our DFT code, r²SCAN DFPT permittivity and Born charges with their ground state (5 atoms, 338 k-points, 4,096-point k-mesh for the field's response in a reduced basis): 35 min on 32 vCPUs (Intel Xeon)"}, {"method": "SCAN", "program": "VASP 6.6.1", "structure_from": "SCAN", "calculation": "lattice dynamics at Γ", "values": {"highest phonon at Γ without LO–TO splitting": 140}, "minus_measured": {"highest phonon at Γ without LO–TO splitting": 6}}], "hybrid functionals": [{"method": "B3LYP", "program": "our DFT code", "structure_from": "B3LYP", "calculation": "lattice dynamics at Γ", "caution": "Some of these results are doubtful; see the notes after them.", "values": {"highest phonon at Γ without LO–TO splitting": 141}, "minus_measured": {"highest phonon at Γ without LO–TO splitting": 7}, "vCPU_hours": 12, "longest_run": "Our DFT code, B3LYP DFPT Γ-point phonons with their ground state (5 atoms, 64 k-points): 19 min on 32 vCPUs (Intel Xeon)"}, {"method": "HSE06", "program": "our DFT code", "structure_from": "HSE06", "calculation": "lattice dynamics at Γ", "values": {"highest phonon at Γ without LO–TO splitting": 148}, "minus_measured": {"highest phonon at Γ without LO–TO splitting": 14}, "vCPU_hours": 14, "longest_run": "Our DFT code, HSE06 DFPT Γ-point phonons with their ground state (5 atoms, 100 k-points): 20 min on 32 vCPUs (Intel Xeon)"}, {"method": "HSE06+D3", "program": "our DFT code", "structure_from": "HSE06+D3", "calculation": "lattice dynamics at Γ", "values": {"highest phonon at Γ without LO–TO splitting": 154}, "minus_measured": {"highest phonon at Γ without LO–TO splitting": 20}, "vCPU_hours": 24, "longest_run": "Our DFT code, HSE06+D3 DFPT Γ-point phonons with their ground state (5 atoms, 121 k-points): 41 min on 32 vCPUs (Intel Xeon)"}, {"method": "HSEsol", "program": "our DFT code", "structure_from": "HSEsol", "calculation": "lattice dynamics at Γ", "values": {"highest phonon at Γ without LO–TO splitting": 149}, "minus_measured": {"highest phonon at Γ without LO–TO splitting": 15}, "vCPU_hours": 31, "longest_run": "Our DFT code, HSEsol DFPT Γ-point phonons with their ground state (5 atoms, 121 k-points): 56 min on 32 vCPUs (Intel Xeon)"}, {"method": "PBE0", "program": "our DFT code", "structure_from": "PBE0", "calculation": "lattice dynamics at Γ", "values": {"highest phonon at Γ without LO–TO splitting": 150}, "minus_measured": {"highest phonon at Γ without LO–TO splitting": 16}, "vCPU_hours": 7.3, "longest_run": "Our DFT code, PBE0 DFPT Γ-point phonons with their ground state (5 atoms, 100 k-points): 10 min on 32 vCPUs (AMD EPYC)"}, {"method": "r²SCAN0", "program": "our DFT code", "structure_from": "r²SCAN0", "calculation": "lattice dynamics at Γ", "values": {"highest phonon at Γ without LO–TO splitting": 152}, "minus_measured": {"highest phonon at Γ without LO–TO splitting": 18}, "vCPU_hours": 7.6, "longest_run": "Our DFT code, r²SCAN0 DFPT Γ-point phonons with their ground state (5 atoms, 100 k-points): 12 min on 32 vCPUs (AMD EPYC)"}, {"method": "r²SCANh", "program": "our DFT code", "structure_from": "r²SCANh", "calculation": "lattice dynamics at Γ", "values": {"highest phonon at Γ without LO–TO splitting": 148}, "minus_measured": {"highest phonon at Γ without LO–TO splitting": 14}, "vCPU_hours": 14, "longest_run": "Our DFT code, r²SCANh DFPT Γ-point phonons with their ground state (5 atoms, 100 k-points): 23 min on 32 vCPUs (Intel Xeon)"}]}, "without_a_value": [{"methods": ["lattice dynamics at Γ, on r²SCAN-L in VASP"], "why": "It gave no result. The electrons did not reach self-consistency in VASP."}], "notes_on_the_results": {"notes_on_several_methods": [{"methods": ["AM05", "BLYP", "revPBE", "RPBE", "B3LYP"], "note": "Its relaxation moved far from the starting structure, so its bonding may differ from the real crystal's."}, {"methods": ["AM05", "BLYP", "revPBE", "RPBE", "B3LYP"], "note": "Its layers, chains or molecules are all but unbound in this functional, so its volume probably depends on where the relaxation stopped."}]}}